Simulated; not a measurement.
{"formula": "IrSi", "space_group": "Pnma", "property": "cell", "units": {"volume": "Å³ per atom", "a": "Å", "b": "Å", "c": "Å"}, "notes": ["The measured volume is a single paper's, mostly at room temperature, and other papers' can differ from it by 1 or 2%.", "A calculated cell leaves out zero-point and thermal expansion, unless its method names them.", "The starting structure is a measured one from the Crystallography Open Database, with 8 atoms in the primitive cell.", "Each ground state has the lowest of a few collinear magnetic orders, which needn't be the real crystal's.", "A method without structure_from relaxed the crystal itself. Its time sums all of its runs on this crystal, with any search of magnetic orders. A method with structure_from starts from that ground state, whose runs its time leaves out, and so does one with relaxed_again_from, which then relaxes the crystal by its own method. Runs on elements and free atoms, which many crystals share, are mostly left out too. Machines differ, so like runs' times can differ severalfold. K-points are counted before symmetry."], "measured": [{"quantity": "volume", "value": 13.99, "conditions": "at an unlisted temperature", "source": "Korst et al., Journal of Physical Chemistry 61, 1541, 1957; COD 1527672"}, {"quantity": "a", "value": 5.558, "conditions": "at an unlisted temperature", "source": "Korst et al., Journal of Physical Chemistry 61, 1541, 1957; COD 1527672"}, {"quantity": "b", "value": 3.211, "conditions": "at an unlisted temperature", "source": "Korst et al., Journal of Physical Chemistry 61, 1541, 1957; COD 1527672"}, {"quantity": "c", "value": 6.273, "conditions": "at an unlisted temperature", "source": "Korst et al., Journal of Physical Chemistry 61, 1541, 1957; COD 1527672"}], "calculated": {"learned potentials": [{"method": "MACE-MPA-0 (a learned potential that was trained on PBE), at its own relaxed structure and not DFT's", "program": "UPET 0.3.1; MACE 0.3.16; ASE 3.30", "calculation": "a look by learned potentials", "values": {"volume": 14.4}, "minus_measured": {"volume": 0.41}, "vCPU_hours": 0.25, "longest_run": "The learned potentials MACE-MPA-0, PET-MAD, PET-OMat and PET-OMATPES, relaxation in each (28 atoms): 36 s on 4 vCPUs (Intel Xeon)", "time_is_shared_with": ["PET-MAD", "PET-OMATPES", "PET-OMat"]}, {"method": "PET-MAD (a learned potential that was trained on r²SCAN), at its own relaxed structure and not DFT's", "program": "UPET 0.3.1; MACE 0.3.16; ASE 3.30", "calculation": "a look by learned potentials", "values": {"volume": 14.4}, "minus_measured": {"volume": 0.41}, "vCPU_hours": 0.25, "longest_run": "The learned potentials MACE-MPA-0, PET-MAD, PET-OMat and PET-OMATPES, relaxation in each (28 atoms): 36 s on 4 vCPUs (Intel Xeon)", "time_is_shared_with": ["PET-OMATPES", "PET-OMat", "MACE-MPA-0"]}, {"method": "PET-OMat (a learned potential that was trained on PBE), at its own relaxed structure and not DFT's", "program": "UPET 0.3.1; MACE 0.3.16; ASE 3.30", "calculation": "a look by learned potentials", "values": {"volume": 14.52}, "minus_measured": {"volume": 0.53}, "vCPU_hours": 0.25, "longest_run": "The learned potentials MACE-MPA-0, PET-MAD, PET-OMat and PET-OMATPES, relaxation in each (28 atoms): 36 s on 4 vCPUs (Intel Xeon)", "time_is_shared_with": ["PET-MAD", "PET-OMATPES", "MACE-MPA-0"]}, {"method": "PET-OMATPES (a learned potential that was trained on r²SCAN), at its own relaxed structure and not DFT's", "program": "UPET 0.3.1; MACE 0.3.16; ASE 3.30", "calculation": "a look by learned potentials", "values": {"volume": 14.17}, "minus_measured": {"volume": 0.18}, "vCPU_hours": 0.25, "longest_run": "The learned potentials MACE-MPA-0, PET-MAD, PET-OMat and PET-OMATPES, relaxation in each (28 atoms): 36 s on 4 vCPUs (Intel Xeon)", "time_is_shared_with": ["PET-MAD", "PET-OMat", "MACE-MPA-0"]}], "the local density approximation": [{"method": "LDA", "program": "our DFT code", "values": {"volume": 13.79, "a": 5.497, "b": 3.227, "c": 6.218}, "minus_measured": {"volume": -0.2, "a": -0.061, "b": 0.016, "c": -0.055}, "volume_above_measured_percent": -1.5, "magnetic_order": "none", "vCPU_hours": 0.1, "longest_run": "Our DFT code, LDA relaxation (8 atoms, 320 k-points, 9 steps): 15 s on 4 vCPUs (AMD EPYC)"}], "GGAs": [{"method": "AM05", "program": "VASP 6.6.1", "values": {"volume": 13.87, "a": 5.527, "b": 3.197, "c": 6.281}, "minus_measured": {"volume": -0.12, "a": -0.031, "b": -0.014, "c": 0.008}, "volume_above_measured_percent": -0.9, "magnetic_order": "none"}, {"method": "BLYP", "program": "our DFT code", "values": {"volume": 15.42, "a": 5.598, "b": 3.541, "c": 6.223}, "minus_measured": {"volume": 1.43, "a": 0.04, "b": 0.33, "c": -0.05}, "volume_above_measured_percent": 10.2, "magnetic_order": "none", "vCPU_hours": 0.11, "longest_run": "Our DFT code, BLYP relaxation (8 atoms, 320 k-points, 8 steps): 15 s on 4 vCPUs (AMD EPYC)"}, {"method": "PBE", "program": "VASP 6.6.1", "values": {"volume": 14.39, "a": 5.572, "b": 3.277, "c": 6.304}, "minus_measured": {"volume": 0.4, "a": 0.014, "b": 0.066, "c": 0.031}, "volume_above_measured_percent": 2.8, "magnetic_order": "none"}, {"method": "PBE", "program": "our DFT code", "values": {"volume": 14.39, "a": 5.573, "b": 3.278, "c": 6.304}, "minus_measured": {"volume": 0.4, "a": 0.015, "b": 0.067, "c": 0.031}, "volume_above_measured_percent": 2.9, "magnetic_order": "none", "vCPU_hours": 0.12, "longest_run": "Our DFT code, PBE relaxation (8 atoms, 320 k-points, 9 steps): 16 s on 4 vCPUs (AMD EPYC)"}, {"method": "PBEsol", "program": "our DFT code", "values": {"volume": 13.99, "a": 5.532, "b": 3.229, "c": 6.266}, "minus_measured": {"volume": 0.0, "a": -0.026, "b": 0.018, "c": -0.007}, "volume_above_measured_percent": 0.0, "magnetic_order": "none", "vCPU_hours": 0.09, "longest_run": "Our DFT code, PBEsol relaxation (8 atoms, 320 k-points, 8 steps): 14 s on 4 vCPUs (AMD EPYC)"}, {"method": "PBEsol", "program": "VASP 6.6.1", "values": {"volume": 14.0, "a": 5.529, "b": 3.236, "c": 6.261}, "minus_measured": {"volume": 0.01, "a": -0.029, "b": 0.025, "c": -0.012}, "volume_above_measured_percent": 0.1, "magnetic_order": "none"}, {"method": "revPBE", "program": "our DFT code", "values": {"volume": 14.53, "a": 5.589, "b": 3.284, "c": 6.331}, "minus_measured": {"volume": 0.54, "a": 0.031, "b": 0.073, "c": 0.058}, "volume_above_measured_percent": 3.8, "magnetic_order": "none", "vCPU_hours": 0.071, "longest_run": "Our DFT code, revPBE relaxation (8 atoms, 320 k-points, 8 steps): 16 s on 4 vCPUs (AMD EPYC)"}, {"method": "RPBE", "program": "our DFT code", "values": {"volume": 14.58, "a": 5.596, "b": 3.289, "c": 6.338}, "minus_measured": {"volume": 0.59, "a": 0.038, "b": 0.078, "c": 0.065}, "volume_above_measured_percent": 4.2, "magnetic_order": "none", "vCPU_hours": 0.077, "longest_run": "Our DFT code, RPBE relaxation (8 atoms, 320 k-points, 9 steps): 17 s on 4 vCPUs (AMD EPYC)"}], "GGAs with dispersion forces": [{"method": "BEEF-vdW", "program": "VASP 6.6.1", "values": {"volume": 14.4, "a": 5.591, "b": 3.249, "c": 6.341}, "minus_measured": {"volume": 0.41, "a": 0.033, "b": 0.038, "c": 0.068}, "volume_above_measured_percent": 2.9, "magnetic_order": "none"}, {"method": "optB86b-vdW", "program": "VASP 6.6.1", "values": {"volume": 14.28, "a": 5.558, "b": 3.274, "c": 6.276}, "minus_measured": {"volume": 0.29, "a": 0.0, "b": 0.063, "c": 0.003}, "volume_above_measured_percent": 2.0, "magnetic_order": "none"}, {"method": "optB88-vdW", "program": "VASP 6.6.1", "values": {"volume": 14.66, "a": 5.549, "b": 3.405, "c": 6.207}, "minus_measured": {"volume": 0.67, "a": -0.009, "b": 0.194, "c": -0.066}, "volume_above_measured_percent": 4.7, "magnetic_order": "none"}, {"method": "PBE+D3", "program": "our DFT code", "values": {"volume": 13.96, "a": 5.54, "b": 3.207, "c": 6.283}, "minus_measured": {"volume": -0.03, "a": -0.018, "b": -0.004, "c": 0.01}, "volume_above_measured_percent": -0.3, "magnetic_order": "none", "vCPU_hours": 0.099, "longest_run": "Our DFT code, PBE+D3 single point with band energies (8 atoms, 400 k-points, bands at 325 k-points): 16 s on 4 vCPUs (AMD EPYC)"}, {"method": "rev-vdW-DF2", "program": "VASP 6.6.1", "values": {"volume": 14.3, "a": 5.558, "b": 3.281, "c": 6.273}, "minus_measured": {"volume": 0.31, "a": 0.0, "b": 0.07, "c": 0.0}, "volume_above_measured_percent": 2.2, "magnetic_order": "none"}, {"method": "revPBE+D3", "program": "our DFT code", "values": {"volume": 13.7, "a": 5.525, "b": 3.155, "c": 6.286}, "minus_measured": {"volume": -0.29, "a": -0.033, "b": -0.056, "c": 0.013}, "volume_above_measured_percent": -2.1, "magnetic_order": "none", "vCPU_hours": 0.089, "longest_run": "Our DFT code, revPBE+D3 relaxation (8 atoms, 320 k-points, 9 steps): 15 s on 4 vCPUs (AMD EPYC)"}, {"method": "rVV10", "program": "VASP 6.6.1", "values": {"volume": 14.81, "a": 5.611, "b": 3.335, "c": 6.333}, "minus_measured": {"volume": 0.82, "a": 0.053, "b": 0.124, "c": 0.06}, "volume_above_measured_percent": 5.9, "magnetic_order": "none"}, {"method": "vdW-DF-cx", "program": "VASP 6.6.1", "values": {"volume": 14.13, "a": 5.542, "b": 3.255, "c": 6.266}, "minus_measured": {"volume": 0.14, "a": -0.016, "b": 0.044, "c": -0.007}, "volume_above_measured_percent": 1.0, "magnetic_order": "none"}, {"method": "vdW-DF2", "program": "VASP 6.6.1", "values": {"volume": 15.89, "a": 5.662, "b": 3.566, "c": 6.296}, "minus_measured": {"volume": 1.9, "a": 0.104, "b": 0.355, "c": 0.023}, "volume_above_measured_percent": 13.6, "magnetic_order": "none"}, {"method": "vdW-DF3-opt2", "program": "VASP 6.6.1", "values": {"volume": 14.27, "a": 5.551, "b": 3.283, "c": 6.264}, "minus_measured": {"volume": 0.28, "a": -0.007, "b": 0.072, "c": -0.009}, "volume_above_measured_percent": 2.0, "magnetic_order": "none"}], "meta-GGAs": [{"method": "LAK", "program": "VASP 6.6.1", "values": {"volume": 14.27, "a": 5.601, "b": 3.201, "c": 6.37}, "minus_measured": {"volume": 0.28, "a": 0.043, "b": -0.01, "c": 0.097}, "volume_above_measured_percent": 2.0, "magnetic_order": "antiferromagnetic"}, {"method": "MS2", "program": "VASP 6.6.1", "values": {"volume": 13.92, "a": 5.53, "b": 3.202, "c": 6.286}, "minus_measured": {"volume": -0.07, "a": -0.028, "b": -0.009, "c": 0.013}, "volume_above_measured_percent": -0.6, "magnetic_order": "none"}, {"method": "OFR2", "program": "VASP 6.6.1", "values": {"volume": 14.1, "a": 5.51, "b": 3.299, "c": 6.207}, "minus_measured": {"volume": 0.11, "a": -0.048, "b": 0.088, "c": -0.066}, "volume_above_measured_percent": 0.8, "magnetic_order": "none"}, {"method": "revTPSS", "program": "VASP 6.6.1", "values": {"volume": 13.86, "a": 5.546, "b": 3.163, "c": 6.321}, "minus_measured": {"volume": -0.13, "a": -0.012, "b": -0.048, "c": 0.048}, "volume_above_measured_percent": -1.0, "magnetic_order": "none"}, {"method": "r²SCAN", "program": "our DFT code", "values": {"volume": 14.12, "a": 5.542, "b": 3.25, "c": 6.272}, "minus_measured": {"volume": 0.13, "a": -0.016, "b": 0.039, "c": -0.001}, "volume_above_measured_percent": 0.9, "magnetic_order": "none", "vCPU_hours": 0.1, "longest_run": "Our DFT code, r²SCAN single point with band energies (8 atoms, 400 k-points, bands at 325 k-points): 20 s on 4 vCPUs (Intel Xeon 6975P-C)"}, {"method": "r²SCAN", "program": "VASP 6.6.1", "values": {"volume": 14.13, "a": 5.536, "b": 3.263, "c": 6.257}, "minus_measured": {"volume": 0.14, "a": -0.022, "b": 0.052, "c": -0.016}, "volume_above_measured_percent": 1.0, "magnetic_order": "none"}, {"method": "r²SCAN", "program": "ABINIT 10.8.3", "values": {"volume": 14.14, "a": 5.539, "b": 3.263, "c": 6.256}, "minus_measured": {"volume": 0.15, "a": -0.019, "b": 0.052, "c": -0.017}, "volume_above_measured_percent": 1.0, "magnetic_order": "none"}, {"method": "r²SCAN+D3", "program": "our DFT code", "values": {"volume": 13.93, "a": 5.527, "b": 3.223, "c": 6.256}, "minus_measured": {"volume": -0.06, "a": -0.031, "b": 0.012, "c": -0.017}, "volume_above_measured_percent": -0.5, "magnetic_order": "none", "vCPU_hours": 0.13, "longest_run": "Our DFT code, r²SCAN+D3 single point (8 atoms, 792 k-points): 13 s on 4 vCPUs (AMD EPYC)"}, {"method": "r²SCAN+D4", "program": "our DFT code", "values": {"volume": 13.99, "a": 5.532, "b": 3.229, "c": 6.266}, "minus_measured": {"volume": 0.0, "a": -0.026, "b": 0.018, "c": -0.007}, "volume_above_measured_percent": 0.0, "magnetic_order": "none", "vCPU_hours": 0.12, "longest_run": "Our DFT code, r²SCAN+D4 single point (8 atoms, 792 k-points): 15 s on 4 vCPUs (AMD EPYC)"}, {"method": "r²SCAN+rVV10", "program": "our DFT code", "values": {"volume": 14.02, "a": 5.535, "b": 3.231, "c": 6.269}, "minus_measured": {"volume": 0.03, "a": -0.023, "b": 0.02, "c": -0.004}, "volume_above_measured_percent": 0.2, "magnetic_order": "none", "vCPU_hours": 0.15, "longest_run": "Our DFT code, r²SCAN+rVV10 single point (8 atoms, 792 k-points): 15 s on 4 vCPUs (AMD EPYC)"}, {"method": "r²SCAN-L", "program": "VASP 6.6.1", "values": {"volume": 14.4, "a": 5.545, "b": 3.33, "c": 6.239}, "minus_measured": {"volume": 0.41, "a": -0.013, "b": 0.119, "c": -0.034}, "volume_above_measured_percent": 2.9, "magnetic_order": "none"}, {"method": "SCAN", "program": "VASP 6.6.1", "values": {"volume": 13.92, "a": 5.493, "b": 3.273, "c": 6.195}, "minus_measured": {"volume": -0.07, "a": -0.065, "b": 0.062, "c": -0.078}, "volume_above_measured_percent": -0.5, "magnetic_order": "none"}], "hybrid functionals": [{"method": "B3LYP", "program": "our DFT code", "values": {"volume": 14.73, "a": 5.588, "b": 3.361, "c": 6.274}, "minus_measured": {"volume": 0.74, "a": 0.03, "b": 0.15, "c": 0.001}, "volume_above_measured_percent": 5.3, "magnetic_order": "none", "vCPU_hours": 2.2, "longest_run": "Our DFT code, B3LYP relaxation (8 atoms, 108 k-points, 11 steps): 3.4 min on 16 vCPUs (AMD EPYC)"}, {"method": "HSE06", "program": "our DFT code", "values": {"volume": 13.89, "a": 5.563, "b": 3.14, "c": 6.359}, "minus_measured": {"volume": -0.1, "a": 0.005, "b": -0.071, "c": 0.086}, "volume_above_measured_percent": -0.8, "magnetic_order": "ferromagnetic, too faint to trust", "vCPU_hours": 4.4, "longest_run": "Our DFT code, HSE06 relaxation (8 atoms, 108 k-points, spin-polarised, 7 steps): 5.3 min on 16 vCPUs (AMD EPYC)"}, {"method": "HSE06", "program": "VASP 6.6.1", "values": {"volume": 13.87, "a": 5.565, "b": 3.143, "c": 6.345}, "minus_measured": {"volume": -0.12, "a": 0.007, "b": -0.068, "c": 0.072}, "volume_above_measured_percent": -0.9, "magnetic_order": "ferromagnetic"}, {"method": "HSE06+D3", "program": "our DFT code", "values": {"volume": 13.4, "a": 5.513, "b": 3.08, "c": 6.314}, "minus_measured": {"volume": -0.59, "a": -0.045, "b": -0.131, "c": 0.041}, "volume_above_measured_percent": -4.3, "magnetic_order": "ferromagnetic, too faint to trust", "vCPU_hours": 3.4, "longest_run": "Our DFT code, HSE06+D3 relaxation (8 atoms, 108 k-points, spin-polarised, 7 steps): 5.2 min on 16 vCPUs (AMD EPYC)"}, {"method": "HSEsol", "program": "our DFT code", "values": {"volume": 13.66, "a": 5.536, "b": 3.119, "c": 6.331}, "minus_measured": {"volume": -0.33, "a": -0.022, "b": -0.092, "c": 0.058}, "volume_above_measured_percent": -2.4, "magnetic_order": "ferromagnetic, too faint to trust", "vCPU_hours": 3.4, "longest_run": "Our DFT code, HSEsol relaxation (8 atoms, 108 k-points, spin-polarised, 7 steps): 5.0 min on 16 vCPUs (AMD EPYC)"}, {"method": "PBE0", "program": "our DFT code", "values": {"volume": 13.87, "a": 5.567, "b": 3.127, "c": 6.373}, "minus_measured": {"volume": -0.12, "a": 0.009, "b": -0.084, "c": 0.1}, "volume_above_measured_percent": -0.9, "magnetic_order": "none", "vCPU_hours": 1.8, "longest_run": "Our DFT code, PBE0 relaxation (8 atoms, 108 k-points, 8 steps): 2.9 min on 16 vCPUs (AMD EPYC)"}, {"method": "r²SCAN0", "program": "our DFT code", "values": {"volume": 13.75, "a": 5.539, "b": 3.148, "c": 6.309}, "minus_measured": {"volume": -0.24, "a": -0.019, "b": -0.063, "c": 0.036}, "volume_above_measured_percent": -1.7, "magnetic_order": "none", "vCPU_hours": 1.6, "longest_run": "Our DFT code, r²SCAN0 relaxation (8 atoms, 108 k-points, 8 steps): 2.2 min on 16 vCPUs (AMD EPYC)"}, {"method": "r²SCANh", "program": "our DFT code", "values": {"volume": 13.98, "a": 5.537, "b": 3.222, "c": 6.268}, "minus_measured": {"volume": -0.01, "a": -0.021, "b": 0.011, "c": -0.005}, "volume_above_measured_percent": -0.1, "magnetic_order": "none", "vCPU_hours": 2.1, "longest_run": "Our DFT code, r²SCANh single point (8 atoms, 108 k-points, spin-polarised): 3.9 min on 16 vCPUs (Intel Xeon)"}]}}